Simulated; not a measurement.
{"formula": "Mg2Pb", "space_group": "Fm-3m", "property": "cell", "units": {"volume": "Å³ per atom", "a": "Å"}, "notes": ["The measured volume is a single paper's, mostly at room temperature, and other papers' can differ from it by 1 or 2%.", "A calculated cell leaves out zero-point and thermal expansion, unless its method names them.", "The starting structure is a measured one from the Crystallography Open Database, with 3 atoms in the primitive cell.", "A method without structure_from relaxed the crystal itself. Its time sums all of its runs on this crystal, with any search of magnetic orders. A method with structure_from starts from that ground state, whose runs its time leaves out, and so does one with relaxed_again_from, which then relaxes the crystal by its own method. Runs on elements and free atoms, which many crystals share, are mostly left out too. Machines differ, so like runs' times can differ severalfold. K-points are counted before symmetry."], "measured": [{"quantity": "volume", "value": 26.38, "conditions": "at an unlisted temperature", "source": "Fässler and Kronseder, Zeitschrift für Kristallographie - New Crystal Structures 214, 438, 1999; COD 8101623"}, {"quantity": "a", "value": 6.815, "conditions": "at an unlisted temperature", "source": "Fässler and Kronseder, Zeitschrift für Kristallographie - New Crystal Structures 214, 438, 1999; COD 8101623"}], "calculated": {"learned potentials": [{"method": "MACE-MPA-0 (a learned potential that was trained on PBE), at its own relaxed structure and not DFT's", "program": "UPET 0.3.1; MACE 0.3.16; ASE 3.30", "calculation": "a look by learned potentials", "values": {"volume": 27.54}, "minus_measured": {"volume": 1.16}, "vCPU_hours": 0.53, "longest_run": "The learned potentials MACE-MPA-0, PET-MAD, PET-OMat and PET-OMATPES, relaxation in each (28 atoms): 32 s on 4 vCPUs (Intel Xeon)", "time_is_shared_with": ["PET-MAD", "PET-OMATPES", "PET-OMat"]}, {"method": "PET-MAD (a learned potential that was trained on r²SCAN), at its own relaxed structure and not DFT's", "program": "UPET 0.3.1; MACE 0.3.16; ASE 3.30", "calculation": "a look by learned potentials", "values": {"volume": 26.67}, "minus_measured": {"volume": 0.29}, "vCPU_hours": 0.53, "longest_run": "The learned potentials MACE-MPA-0, PET-MAD, PET-OMat and PET-OMATPES, relaxation in each (28 atoms): 32 s on 4 vCPUs (Intel Xeon)", "time_is_shared_with": ["PET-OMATPES", "PET-OMat", "MACE-MPA-0"]}, {"method": "PET-OMat (a learned potential that was trained on PBE), at its own relaxed structure and not DFT's", "program": "UPET 0.3.1; MACE 0.3.16; ASE 3.30", "calculation": "a look by learned potentials", "values": {"volume": 27.53}, "minus_measured": {"volume": 1.15}, "vCPU_hours": 0.53, "longest_run": "The learned potentials MACE-MPA-0, PET-MAD, PET-OMat and PET-OMATPES, relaxation in each (28 atoms): 32 s on 4 vCPUs (Intel Xeon)", "time_is_shared_with": ["PET-MAD", "PET-OMATPES", "MACE-MPA-0"]}, {"method": "PET-OMATPES (a learned potential that was trained on r²SCAN), at its own relaxed structure and not DFT's", "program": "UPET 0.3.1; MACE 0.3.16; ASE 3.30", "calculation": "a look by learned potentials", "values": {"volume": 26.55}, "minus_measured": {"volume": 0.17}, "vCPU_hours": 0.53, "longest_run": "The learned potentials MACE-MPA-0, PET-MAD, PET-OMat and PET-OMATPES, relaxation in each (28 atoms): 32 s on 4 vCPUs (Intel Xeon)", "time_is_shared_with": ["PET-MAD", "PET-OMat", "MACE-MPA-0"]}], "the local density approximation": [{"method": "LDA", "program": "our DFT code", "values": {"volume": 25.61, "a": 6.748}, "minus_measured": {"volume": -0.77, "a": -0.067}, "volume_above_measured_percent": -2.9, "vCPU_hours": 0.071, "longest_run": "Our DFT code, LDA relaxation (3 atoms, 14×14×14 k-mesh, 3 steps): 18 s on 4 vCPUs (Intel Xeon)"}], "GGAs": [{"method": "AM05", "program": "VASP 6.6.1", "values": {"volume": 26.79, "a": 6.85}, "minus_measured": {"volume": 0.41, "a": 0.035}, "volume_above_measured_percent": 1.6}, {"method": "BLYP", "program": "our DFT code", "values": {"volume": 28.65, "a": 7.006}, "minus_measured": {"volume": 2.27, "a": 0.191}, "volume_above_measured_percent": 8.6, "vCPU_hours": 0.072, "longest_run": "Our DFT code, BLYP relaxation (3 atoms, 14×14×14 k-mesh, 3 steps): 30 s on 4 vCPUs (Intel Xeon)"}, {"method": "PBE", "program": "VASP 6.6.1", "values": {"volume": 27.63, "a": 6.921}, "minus_measured": {"volume": 1.25, "a": 0.106}, "volume_above_measured_percent": 4.8}, {"method": "PBE", "program": "our DFT code", "values": {"volume": 27.63, "a": 6.922}, "minus_measured": {"volume": 1.25, "a": 0.107}, "volume_above_measured_percent": 4.8, "vCPU_hours": 0.047, "longest_run": "Our DFT code, PBE relaxation (3 atoms, 14×14×14 k-mesh, 3 steps): 10 s on 4 vCPUs (Intel Xeon)"}, {"method": "PBEsol", "program": "our DFT code", "values": {"volume": 26.63, "a": 6.836}, "minus_measured": {"volume": 0.25, "a": 0.021}, "volume_above_measured_percent": 0.9, "vCPU_hours": 0.056, "longest_run": "Our DFT code, PBEsol relaxation (3 atoms, 14×14×14 k-mesh, 3 steps): 26 s on 4 vCPUs (Intel Xeon)"}, {"method": "PBEsol", "program": "VASP 6.6.1", "values": {"volume": 26.61, "a": 6.835}, "minus_measured": {"volume": 0.23, "a": 0.02}, "volume_above_measured_percent": 0.9}, {"method": "revPBE", "program": "our DFT code", "values": {"volume": 28.36, "a": 6.981}, "minus_measured": {"volume": 1.98, "a": 0.166}, "volume_above_measured_percent": 7.5, "vCPU_hours": 0.042, "longest_run": "Our DFT code, revPBE relaxation (3 atoms, 8×8×8 k-mesh, 4 steps): 10 s on 4 vCPUs (Intel Xeon)"}, {"method": "RPBE", "program": "our DFT code", "values": {"volume": 28.57, "a": 6.999}, "minus_measured": {"volume": 2.19, "a": 0.184}, "volume_above_measured_percent": 8.3, "vCPU_hours": 0.047, "longest_run": "Our DFT code, RPBE single point with band energies (3 atoms, 8×8×8 k-mesh, bands at 298 k-points): 13 s on 4 vCPUs (Intel Xeon)"}, {"method": "PBEsol, at 300 K with vibrations, on the crystal relaxed again in that", "program": "Our DFT code; the learned potential PET-OMAD; the learned potential PET-MAD; the learned potential PET-OMat", "relaxed_again_from": "r²SCAN", "calculation": "quasi-harmonic phonons", "notes": ["Learned potentials only chose its wavevectors and screened its stability."], "values": {"volume": 27.16}, "details": {"volume": "and 26.63 without them"}, "minus_measured": {"volume": 0.78}, "vCPU_hours": 0.59, "longest_run": "Our DFT code, PBEsol single point (12 atoms, 84 k-points): 58 s on 4 vCPUs (Intel Xeon)"}], "GGAs with dispersion forces": [{"method": "BEEF-vdW", "program": "VASP 6.6.1", "values": {"volume": 28.49, "a": 6.992}, "minus_measured": {"volume": 2.11, "a": 0.177}, "volume_above_measured_percent": 8.0}, {"method": "optB86b-vdW", "program": "VASP 6.6.1", "values": {"volume": 26.95, "a": 6.864}, "minus_measured": {"volume": 0.57, "a": 0.049}, "volume_above_measured_percent": 2.2}, {"method": "optB88-vdW", "program": "VASP 6.6.1", "values": {"volume": 27.17, "a": 6.882}, "minus_measured": {"volume": 0.79, "a": 0.067}, "volume_above_measured_percent": 3.0}, {"method": "PBE+D3", "program": "our DFT code", "values": {"volume": 26.23, "a": 6.802}, "minus_measured": {"volume": -0.15, "a": -0.013}, "volume_above_measured_percent": -0.6, "vCPU_hours": 0.052, "longest_run": "Our DFT code, PBE+D3 single point (3 atoms, 5×5×5 k-mesh, spin-polarised): 11 s on 4 vCPUs (Intel Xeon)"}, {"method": "rev-vdW-DF2", "program": "VASP 6.6.1", "values": {"volume": 27.12, "a": 6.878}, "minus_measured": {"volume": 0.74, "a": 0.063}, "volume_above_measured_percent": 2.8}, {"method": "revPBE+D3", "program": "our DFT code", "values": {"volume": 25.7, "a": 6.757}, "minus_measured": {"volume": -0.68, "a": -0.058}, "volume_above_measured_percent": -2.5, "vCPU_hours": 0.079, "longest_run": "Our DFT code, revPBE+D3 relaxation (3 atoms, 14×14×14 k-mesh, 4 steps): 26 s on 4 vCPUs (Intel Xeon)"}, {"method": "rVV10", "program": "VASP 6.6.1", "values": {"volume": 28.0, "a": 6.952}, "minus_measured": {"volume": 1.62, "a": 0.137}, "volume_above_measured_percent": 6.2}, {"method": "vdW-DF-cx", "program": "VASP 6.6.1", "values": {"volume": 26.88, "a": 6.858}, "minus_measured": {"volume": 0.5, "a": 0.043}, "volume_above_measured_percent": 1.9}, {"method": "vdW-DF2", "program": "VASP 6.6.1", "values": {"volume": 29.64, "a": 7.085}, "minus_measured": {"volume": 3.26, "a": 0.27}, "volume_above_measured_percent": 12.4}, {"method": "vdW-DF3-opt2", "program": "VASP 6.6.1", "values": {"volume": 26.98, "a": 6.867}, "minus_measured": {"volume": 0.6, "a": 0.052}, "volume_above_measured_percent": 2.3}], "meta-GGAs": [{"method": "LAK", "program": "VASP 6.6.1", "values": {"volume": 27.79, "a": 6.935}, "minus_measured": {"volume": 1.41, "a": 0.12}, "volume_above_measured_percent": 5.4}, {"method": "MS2", "program": "VASP 6.6.1", "values": {"volume": 26.63, "a": 6.837}, "minus_measured": {"volume": 0.25, "a": 0.022}, "volume_above_measured_percent": 1.0}, {"method": "OFR2", "program": "VASP 6.6.1", "values": {"volume": 25.91, "a": 6.775}, "minus_measured": {"volume": -0.47, "a": -0.04}, "volume_above_measured_percent": -1.8}, {"method": "revTPSS", "program": "VASP 6.6.1", "values": {"volume": 26.79, "a": 6.851}, "minus_measured": {"volume": 0.41, "a": 0.036}, "volume_above_measured_percent": 1.6}, {"method": "r²SCAN", "program": "our DFT code", "values": {"volume": 26.53, "a": 6.828}, "minus_measured": {"volume": 0.15, "a": 0.013}, "volume_above_measured_percent": 0.6, "vCPU_hours": 0.076, "longest_run": "Our DFT code, r²SCAN relaxation (3 atoms, 6×6×6 k-mesh, 3 steps): 11 s on 4 vCPUs (Intel Xeon)"}, {"method": "r²SCAN", "program": "VASP 6.6.1", "values": {"volume": 26.35, "a": 6.813}, "minus_measured": {"volume": -0.03, "a": -0.002}, "volume_above_measured_percent": -0.1}, {"method": "r²SCAN", "program": "ABINIT 10.8.3", "values": {"volume": 26.59, "a": 6.833}, "minus_measured": {"volume": 0.21, "a": 0.018}, "volume_above_measured_percent": 0.8}, {"method": "r²SCAN+D3", "program": "our DFT code", "values": {"volume": 25.99, "a": 6.781}, "minus_measured": {"volume": -0.39, "a": -0.034}, "volume_above_measured_percent": -1.5, "vCPU_hours": 0.059, "longest_run": "Our DFT code, r²SCAN+D3 relaxation (3 atoms, 6×6×6 k-mesh, 4 steps): 19 s on 4 vCPUs (Intel Xeon)"}, {"method": "r²SCAN+D4", "program": "our DFT code", "values": {"volume": 26.27, "a": 6.806}, "minus_measured": {"volume": -0.11, "a": -0.009}, "volume_above_measured_percent": -0.4, "vCPU_hours": 0.049, "longest_run": "Our DFT code, r²SCAN+D4 relaxation (3 atoms, 6×6×6 k-mesh, 4 steps): 15 s on 4 vCPUs (Intel Xeon)"}, {"method": "r²SCAN+rVV10", "program": "our DFT code", "values": {"volume": 26.28, "a": 6.806}, "minus_measured": {"volume": -0.1, "a": -0.009}, "volume_above_measured_percent": -0.4, "vCPU_hours": 0.081, "longest_run": "Our DFT code, r²SCAN+rVV10 single point with band energies (3 atoms, 7×7×7 k-mesh, bands at 68 k-points): 12 s on 4 vCPUs (Intel Xeon)"}, {"method": "r²SCAN-L", "program": "VASP 6.6.1", "values": {"volume": 26.53, "a": 6.828}, "minus_measured": {"volume": 0.15, "a": 0.013}, "volume_above_measured_percent": 0.6}, {"method": "SCAN", "program": "VASP 6.6.1", "values": {"volume": 26.42, "a": 6.819}, "minus_measured": {"volume": 0.04, "a": 0.004}, "volume_above_measured_percent": 0.2}, {"method": "r²SCAN, at 300 K with vibrations", "program": "Our DFT code; the learned potential PET-OMAD; the learned potential PET-MAD; the learned potential PET-OMat", "structure_from": "r²SCAN", "calculation": "quasi-harmonic phonons", "notes": ["Learned potentials only chose its wavevectors and screened its stability."], "values": {"volume": 27.01}, "details": {"volume": "and 26.53 without them"}, "minus_measured": {"volume": 0.63}, "vCPU_hours": 1.1, "longest_run": "Our DFT code, r²SCAN single point (12 atoms, 84 k-points): 50 s on 16 vCPUs (Intel Xeon)"}], "hybrid functionals": [{"method": "B3LYP", "program": "our DFT code", "values": {"volume": 27.24, "a": 6.889}, "minus_measured": {"volume": 0.86, "a": 0.074}, "volume_above_measured_percent": 3.3, "vCPU_hours": 0.33, "longest_run": "Our DFT code, B3LYP relaxation (3 atoms, 5×5×5 k-mesh, 3 steps): 31 s on 16 vCPUs (Intel Xeon)"}, {"method": "HSE06", "program": "our DFT code", "values": {"volume": 26.62, "a": 6.836}, "minus_measured": {"volume": 0.24, "a": 0.021}, "volume_above_measured_percent": 0.9, "vCPU_hours": 0.4, "longest_run": "Our DFT code, HSE06 relaxation (3 atoms, 5×5×5 k-mesh, 3 steps): 33 s on 16 vCPUs (Intel Xeon)"}, {"method": "HSE06", "program": "VASP 6.6.1", "values": {"volume": 26.61, "a": 6.835}, "minus_measured": {"volume": 0.23, "a": 0.02}, "volume_above_measured_percent": 0.9}, {"method": "HSE06+D3", "program": "our DFT code", "values": {"volume": 24.99, "a": 6.693}, "minus_measured": {"volume": -1.39, "a": -0.122}, "volume_above_measured_percent": -5.3, "vCPU_hours": 0.44, "longest_run": "Our DFT code, HSE06+D3 relaxation (3 atoms, 5×5×5 k-mesh, 4 steps): 55 s on 16 vCPUs (Intel Xeon)"}, {"method": "HSEsol", "program": "our DFT code", "values": {"volume": 26.0, "a": 6.782}, "minus_measured": {"volume": -0.38, "a": -0.033}, "volume_above_measured_percent": -1.4, "vCPU_hours": 0.34, "longest_run": "Our DFT code, HSEsol single point with band energies (3 atoms, 6×6×6 k-mesh, bands at 3 k-points): 39 s on 16 vCPUs (Intel Xeon)"}, {"method": "PBE0", "program": "our DFT code", "values": {"volume": 26.53, "a": 6.828}, "minus_measured": {"volume": 0.15, "a": 0.013}, "volume_above_measured_percent": 0.6, "vCPU_hours": 0.45, "longest_run": "Our DFT code, PBE0 single point with band energies (3 atoms, 6×6×6 k-mesh, bands at 2 k-points): 51 s on 16 vCPUs (Intel Xeon)"}, {"method": "r²SCAN0", "program": "our DFT code", "values": {"volume": 26.11, "a": 6.792}, "minus_measured": {"volume": -0.27, "a": -0.023}, "volume_above_measured_percent": -1.0, "vCPU_hours": 0.4, "longest_run": "Our DFT code, r²SCAN0 relaxation (3 atoms, 5×5×5 k-mesh, 4 steps): 43 s on 16 vCPUs (Intel Xeon)"}, {"method": "r²SCANh", "program": "our DFT code", "values": {"volume": 26.31, "a": 6.809}, "minus_measured": {"volume": -0.07, "a": -0.006}, "volume_above_measured_percent": -0.2, "vCPU_hours": 0.49, "longest_run": "Our DFT code, r²SCANh single point with band energies (3 atoms, 6×6×6 k-mesh, bands at 3 k-points): 75 s on 16 vCPUs (Intel Xeon)"}]}, "without_a_value": [{"methods": ["AFQMC on the volume, on r²SCAN in our DFT code"], "why": "It gave no result. Starting from PBEsol's orbitals, Hartree–Fock gives it next to no gap on one k-mesh, and this set-up takes the RPA on its orbitals only from a gap of 2 eV."}]}